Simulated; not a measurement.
{"formula": "LiZnP", "space_group": "F-43m", "property": "cell", "units": {"volume": "Å³ per atom", "a": "Å"}, "notes": ["The measured volume is a single paper's, mostly at room temperature, and other papers' can differ from it by 1 or 2%.", "A calculated cell leaves out zero-point and thermal expansion, unless its method names them.", "The starting structure is a measured one from the Crystallography Open Database, with 3 atoms in the primitive cell.", "A method without structure_from relaxed the crystal itself. Its time sums all of its runs on this crystal, with any search of magnetic orders. A method with structure_from starts from that ground state, whose runs its time leaves out, and so does one with relaxed_again_from, which then relaxes the crystal by its own method. Runs on elements and free atoms, which many crystals share, are mostly left out too. Machines differ, so like runs' times can differ severalfold. K-points are counted before symmetry."], "measured": [{"quantity": "volume", "value": 16.08, "conditions": "at an unlisted temperature", "source": "Monatshefte für Chemie 80, 734, 1949; COD 1538772"}, {"quantity": "a", "value": 5.779, "conditions": "at an unlisted temperature", "source": "Monatshefte für Chemie 80, 734, 1949; COD 1538772"}], "calculated": {"the local density approximation": [{"method": "LDA", "program": "our DFT code", "values": {"volume": 14.63, "a": 5.599}, "minus_measured": {"volume": -1.45, "a": -0.18}, "volume_above_measured_percent": -9.0, "vCPU_hours": 0.017, "longest_run": "Our DFT code, LDA single point (3 atoms, 6×6×6 k-mesh, spin-polarised): 3 s on 4 vCPUs (AMD EPYC)"}], "GGAs": [{"method": "AM05", "program": "VASP 6.6.1", "values": {"volume": 15.2, "a": 5.671}, "minus_measured": {"volume": -0.88, "a": -0.108}, "volume_above_measured_percent": -5.5}, {"method": "BLYP", "program": "our DFT code", "values": {"volume": 16.7, "a": 5.852}, "minus_measured": {"volume": 0.62, "a": 0.073}, "volume_above_measured_percent": 3.8, "vCPU_hours": 0.018, "longest_run": "Our DFT code, BLYP relaxation (3 atoms, 6×6×6 k-mesh, 5 steps): 4 s on 4 vCPUs (AMD EPYC)"}, {"method": "PBE", "program": "VASP 6.6.1", "values": {"volume": 15.87, "a": 5.753}, "minus_measured": {"volume": -0.21, "a": -0.026}, "volume_above_measured_percent": -1.3}, {"method": "PBE", "program": "our DFT code", "values": {"volume": 15.82, "a": 5.748}, "minus_measured": {"volume": -0.26, "a": -0.031}, "volume_above_measured_percent": -1.6, "vCPU_hours": 0.022, "longest_run": "Our DFT code, PBE single point (3 atoms, 6×6×6 k-mesh, spin-polarised): 3 s on 4 vCPUs (AMD EPYC)"}, {"method": "PBEsol", "program": "our DFT code", "values": {"volume": 15.18, "a": 5.669}, "minus_measured": {"volume": -0.9, "a": -0.11}, "volume_above_measured_percent": -5.6, "vCPU_hours": 0.017, "longest_run": "Our DFT code, PBEsol single point (3 atoms, 6×6×6 k-mesh, spin-polarised): 3 s on 4 vCPUs (AMD EPYC)"}, {"method": "PBEsol", "program": "VASP 6.6.1", "values": {"volume": 15.2, "a": 5.671}, "minus_measured": {"volume": -0.88, "a": -0.108}, "volume_above_measured_percent": -5.5}, {"method": "revPBE", "program": "our DFT code", "values": {"volume": 16.26, "a": 5.8}, "minus_measured": {"volume": 0.18, "a": 0.021}, "volume_above_measured_percent": 1.1, "vCPU_hours": 0.017, "longest_run": "Our DFT code, revPBE single point (3 atoms, 6×6×6 k-mesh, spin-polarised): 3 s on 4 vCPUs (AMD EPYC)"}, {"method": "RPBE", "program": "our DFT code", "values": {"volume": 16.38, "a": 5.814}, "minus_measured": {"volume": 0.3, "a": 0.035}, "volume_above_measured_percent": 1.8, "vCPU_hours": 0.017, "longest_run": "Our DFT code, RPBE single point (3 atoms, 6×6×6 k-mesh, spin-polarised): 3 s on 4 vCPUs (AMD EPYC)"}], "GGAs with dispersion forces": [{"method": "BEEF-vdW", "program": "VASP 6.6.1", "values": {"volume": 16.01, "a": 5.77}, "minus_measured": {"volume": -0.07, "a": -0.009}, "volume_above_measured_percent": -0.5}, {"method": "optB86b-vdW", "program": "VASP 6.6.1", "values": {"volume": 15.57, "a": 5.716}, "minus_measured": {"volume": -0.51, "a": -0.063}, "volume_above_measured_percent": -3.2}, {"method": "optB88-vdW", "program": "VASP 6.6.1", "values": {"volume": 15.82, "a": 5.747}, "minus_measured": {"volume": -0.26, "a": -0.032}, "volume_above_measured_percent": -1.6}, {"method": "PBE+D3", "program": "our DFT code", "values": {"volume": 14.95, "a": 5.64}, "minus_measured": {"volume": -1.13, "a": -0.139}, "volume_above_measured_percent": -7.0, "vCPU_hours": 0.018, "longest_run": "Our DFT code, PBE+D3 single point (3 atoms, 6×6×6 k-mesh, spin-polarised): 3 s on 4 vCPUs (AMD EPYC)"}, {"method": "rev-vdW-DF2", "program": "VASP 6.6.1", "values": {"volume": 15.61, "a": 5.722}, "minus_measured": {"volume": -0.47, "a": -0.057}, "volume_above_measured_percent": -2.9}, {"method": "revPBE+D3", "program": "our DFT code", "values": {"volume": 14.51, "a": 5.584}, "minus_measured": {"volume": -1.57, "a": -0.195}, "volume_above_measured_percent": -9.8, "vCPU_hours": 0.019, "longest_run": "Our DFT code, revPBE+D3 relaxation (3 atoms, 6×6×6 k-mesh, 5 steps): 4 s on 4 vCPUs (AMD EPYC)"}, {"method": "rVV10", "program": "VASP 6.6.1", "values": {"volume": 16.05, "a": 5.775}, "minus_measured": {"volume": -0.03, "a": -0.004}, "volume_above_measured_percent": -0.2}, {"method": "vdW-DF-cx", "program": "VASP 6.6.1", "values": {"volume": 15.46, "a": 5.704}, "minus_measured": {"volume": -0.62, "a": -0.075}, "volume_above_measured_percent": -3.9}, {"method": "vdW-DF2", "program": "VASP 6.6.1", "values": {"volume": 17.07, "a": 5.895}, "minus_measured": {"volume": 0.99, "a": 0.116}, "volume_above_measured_percent": 6.1}, {"method": "vdW-DF3-opt2", "program": "VASP 6.6.1", "values": {"volume": 15.51, "a": 5.709}, "minus_measured": {"volume": -0.57, "a": -0.07}, "volume_above_measured_percent": -3.6}], "meta-GGAs": [{"method": "LAK", "program": "VASP 6.6.1", "values": {"volume": 15.97, "a": 5.766}, "minus_measured": {"volume": -0.11, "a": -0.013}, "volume_above_measured_percent": -0.7}, {"method": "MS2", "program": "VASP 6.6.1", "values": {"volume": 15.32, "a": 5.685}, "minus_measured": {"volume": -0.76, "a": -0.094}, "volume_above_measured_percent": -4.8}, {"method": "r²SCAN", "program": "our DFT code", "values": {"volume": 15.48, "a": 5.705}, "minus_measured": {"volume": -0.6, "a": -0.074}, "volume_above_measured_percent": -3.8, "vCPU_hours": 0.019, "longest_run": "Our DFT code, r²SCAN single point (3 atoms, 6×6×6 k-mesh, spin-polarised): 4 s on 4 vCPUs (AMD EPYC)"}, {"method": "r²SCAN", "program": "VASP 6.6.1", "values": {"volume": 15.5, "a": 5.708}, "minus_measured": {"volume": -0.58, "a": -0.071}, "volume_above_measured_percent": -3.7}, {"method": "r²SCAN", "program": "ABINIT 10.8.3", "values": {"volume": 15.5, "a": 5.708}, "minus_measured": {"volume": -0.58, "a": -0.071}, "volume_above_measured_percent": -3.6}, {"method": "r²SCAN+D3", "program": "our DFT code", "values": {"volume": 15.1, "a": 5.659}, "minus_measured": {"volume": -0.98, "a": -0.12}, "volume_above_measured_percent": -6.1, "vCPU_hours": 0.019, "longest_run": "Our DFT code, r²SCAN+D3 single point (3 atoms, 6×6×6 k-mesh, spin-polarised): 4 s on 4 vCPUs (AMD EPYC)"}, {"method": "r²SCAN+D4", "program": "our DFT code", "values": {"volume": 15.29, "a": 5.683}, "minus_measured": {"volume": -0.79, "a": -0.096}, "volume_above_measured_percent": -4.9, "vCPU_hours": 0.019, "longest_run": "Our DFT code, r²SCAN+D4 single point (3 atoms, 6×6×6 k-mesh, spin-polarised): 4 s on 4 vCPUs (AMD EPYC)"}, {"method": "r²SCAN+rVV10", "program": "our DFT code", "values": {"volume": 15.32, "a": 5.687}, "minus_measured": {"volume": -0.76, "a": -0.092}, "volume_above_measured_percent": -4.7, "vCPU_hours": 0.019, "longest_run": "Our DFT code, r²SCAN+rVV10 single point (3 atoms, 6×6×6 k-mesh, spin-polarised): 4 s on 4 vCPUs (AMD EPYC)"}, {"method": "SCAN", "program": "VASP 6.6.1", "values": {"volume": 15.31, "a": 5.685}, "minus_measured": {"volume": -0.77, "a": -0.094}, "volume_above_measured_percent": -4.8}], "hybrid functionals": [{"method": "B3LYP", "program": "our DFT code", "values": {"volume": 16.3, "a": 5.804}, "minus_measured": {"volume": 0.22, "a": 0.025}, "volume_above_measured_percent": 1.3, "vCPU_hours": 0.1, "longest_run": "Our DFT code, B3LYP single point with band energies (3 atoms, 6×6×6 k-mesh, bands at 1 k-point): 12 s on 16 vCPUs (AMD EPYC)"}, {"method": "HSE06", "program": "our DFT code", "values": {"volume": 15.68, "a": 5.73}, "minus_measured": {"volume": -0.4, "a": -0.049}, "volume_above_measured_percent": -2.5, "vCPU_hours": 0.067, "longest_run": "Our DFT code, HSE06 relaxation (3 atoms, 5×5×5 k-mesh, 4 steps): 6 s on 16 vCPUs (AMD EPYC)"}, {"method": "HSE06", "program": "VASP 6.6.1", "values": {"volume": 15.71, "a": 5.734}, "minus_measured": {"volume": -0.37, "a": -0.045}, "volume_above_measured_percent": -2.3}, {"method": "HSE06+D3", "program": "our DFT code", "values": {"volume": 14.77, "a": 5.617}, "minus_measured": {"volume": -1.31, "a": -0.162}, "volume_above_measured_percent": -8.2, "vCPU_hours": 0.088, "longest_run": "Our DFT code, HSE06+D3 relaxation (3 atoms, 5×5×5 k-mesh, 5 steps): 8 s on 16 vCPUs (AMD EPYC)"}, {"method": "HSEsol", "program": "our DFT code", "values": {"volume": 15.26, "a": 5.679}, "minus_measured": {"volume": -0.82, "a": -0.1}, "volume_above_measured_percent": -5.1, "vCPU_hours": 0.16, "longest_run": "Our DFT code, HSEsol single point with band energies (3 atoms, 6×6×6 k-mesh, bands at 1 k-point): 20 s on 16 vCPUs (AMD EPYC)"}, {"method": "PBE0", "program": "our DFT code", "values": {"volume": 15.64, "a": 5.725}, "minus_measured": {"volume": -0.44, "a": -0.054}, "volume_above_measured_percent": -2.8, "vCPU_hours": 0.072, "longest_run": "Our DFT code, PBE0 relaxation (3 atoms, 5×5×5 k-mesh, 4 steps): 6 s on 16 vCPUs (AMD EPYC)"}, {"method": "r²SCAN0", "program": "our DFT code", "values": {"volume": 15.48, "a": 5.706}, "minus_measured": {"volume": -0.6, "a": -0.073}, "volume_above_measured_percent": -3.8, "vCPU_hours": 0.12, "longest_run": "Our DFT code, r²SCAN0 single point (3 atoms, 6×6×6 k-mesh): 15 s on 16 vCPUs (Intel Xeon)"}, {"method": "r²SCANh", "program": "our DFT code", "values": {"volume": 15.48, "a": 5.705}, "minus_measured": {"volume": -0.6, "a": -0.074}, "volume_above_measured_percent": -3.8, "vCPU_hours": 0.062, "longest_run": "Our DFT code, r²SCANh relaxation (3 atoms, 5×5×5 k-mesh, 2 steps): 5 s on 16 vCPUs (AMD EPYC)"}]}, "without_a_value": [{"methods": ["revTPSS in VASP"], "why": "Our set-up doesn't run it."}, {"methods": ["r²SCAN-L in VASP"], "why": "Our set-up doesn't run it."}, {"methods": ["OFR2 in VASP"], "why": "Our set-up doesn't run it."}]}